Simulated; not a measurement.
{"formula": "Sc5Pb3", "space_group": "P6_3/mcm", "property": "cell", "units": {"volume": "Å³ per atom", "a": "Å", "c": "Å"}, "notes": ["The measured volume is a single paper's, mostly at room temperature, and other papers' can differ from it by 1 or 2%.", "A calculated cell leaves out zero-point and thermal expansion, unless its method names them.", "The starting structure is a measured one from the Crystallography Open Database, with 16 atoms in the primitive cell.", "Each ground state has the lowest of a few collinear magnetic orders, which needn't be the real crystal's.", "A method without structure_from relaxed the crystal itself. Its time sums all of its runs on this crystal, with any search of magnetic orders. A method with structure_from starts from that ground state, whose runs its time leaves out, and so does one with relaxed_again_from, which then relaxes the crystal by its own method. Runs on elements and free atoms, which many crystals share, are mostly left out too. Machines differ, so like runs' times can differ severalfold. K-points are counted before symmetry."], "measured": [{"quantity": "volume", "value": 23.89, "conditions": "at an unlisted temperature", "source": "Jeitschko and Parthé, Acta Crystallographica 19, 275, 1965; COD 2310215"}, {"quantity": "a", "value": 8.467, "conditions": "at an unlisted temperature", "source": "Jeitschko and Parthé, Acta Crystallographica 19, 275, 1965; COD 2310215"}, {"quantity": "c", "value": 6.158, "conditions": "at an unlisted temperature", "source": "Jeitschko and Parthé, Acta Crystallographica 19, 275, 1965; COD 2310215"}], "calculated": {"learned potentials": [{"method": "MACE-MPA-0 (a learned potential that was trained on PBE), at its own relaxed structure and not DFT's", "program": "UPET 0.3.1; MACE 0.3.16; ASE 3.30", "calculation": "a look by learned potentials", "values": {"volume": 24.77}, "minus_measured": {"volume": 0.88}, "vCPU_hours": 0.37, "longest_run": "The learned potentials MACE-MPA-0, PET-MAD, PET-OMat and PET-OMATPES, relaxation in each (36 atoms): 48 s on 4 vCPUs (AMD EPYC)", "time_is_shared_with": ["PET-OMATPES", "PET-OMat"]}, {"method": "PET-OMat (a learned potential that was trained on PBE), at its own relaxed structure and not DFT's", "program": "UPET 0.3.1; MACE 0.3.16; ASE 3.30", "calculation": "a look by learned potentials", "values": {"volume": 24.62}, "minus_measured": {"volume": 0.73}, "vCPU_hours": 0.37, "longest_run": "The learned potentials MACE-MPA-0, PET-MAD, PET-OMat and PET-OMATPES, relaxation in each (36 atoms): 48 s on 4 vCPUs (AMD EPYC)", "time_is_shared_with": ["PET-OMATPES", "MACE-MPA-0"]}, {"method": "PET-OMATPES (a learned potential that was trained on r²SCAN), at its own relaxed structure and not DFT's", "program": "UPET 0.3.1; MACE 0.3.16; ASE 3.30", "calculation": "a look by learned potentials", "values": {"volume": 24.36}, "minus_measured": {"volume": 0.47}, "vCPU_hours": 0.37, "longest_run": "The learned potentials MACE-MPA-0, PET-MAD, PET-OMat and PET-OMATPES, relaxation in each (36 atoms): 48 s on 4 vCPUs (AMD EPYC)", "time_is_shared_with": ["PET-OMat", "MACE-MPA-0"]}], "the local density approximation": [{"method": "LDA", "program": "our DFT code", "values": {"volume": 22.76, "a": 8.353, "c": 6.027}, "minus_measured": {"volume": -1.13, "a": -0.114, "c": -0.131}, "volume_above_measured_percent": -4.8, "magnetic_order": "none", "vCPU_hours": 0.87, "longest_run": "Our DFT code, LDA single point (32 atoms, 108 k-points, spin-polarised, light settings): 1.8 min on 16 vCPUs (Intel Xeon)"}], "GGAs": [{"method": "AM05", "program": "VASP 6.6.1", "values": {"volume": 23.62, "a": 8.456, "c": 6.104}, "minus_measured": {"volume": -0.27, "a": -0.011, "c": -0.054}, "volume_above_measured_percent": -1.1, "magnetic_order": "none"}, {"method": "BLYP", "program": "our DFT code", "values": {"volume": 25.58, "a": 8.653, "c": 6.312}, "minus_measured": {"volume": 1.69, "a": 0.186, "c": 0.154}, "volume_above_measured_percent": 7.1, "magnetic_order": "none", "vCPU_hours": 0.65, "longest_run": "Our DFT code, BLYP single point (32 atoms, 48 k-points, spin-polarised, light settings): 52 s on 16 vCPUs (Intel Xeon)"}, {"method": "PBE", "program": "VASP 6.6.1", "values": {"volume": 24.6, "a": 8.562, "c": 6.199}, "minus_measured": {"volume": 0.71, "a": 0.095, "c": 0.041}, "volume_above_measured_percent": 2.9, "magnetic_order": "none"}, {"method": "PBE", "program": "our DFT code", "values": {"volume": 24.59, "a": 8.562, "c": 6.197}, "minus_measured": {"volume": 0.7, "a": 0.095, "c": 0.039}, "volume_above_measured_percent": 2.9, "magnetic_order": "none", "vCPU_hours": 0.63, "longest_run": "Our DFT code, PBE single point (32 atoms, 48 k-points, spin-polarised, light settings): 66 s on 16 vCPUs (AMD EPYC)"}, {"method": "PBEsol", "program": "our DFT code", "values": {"volume": 23.56, "a": 8.447, "c": 6.102}, "minus_measured": {"volume": -0.33, "a": -0.02, "c": -0.056}, "volume_above_measured_percent": -1.4, "magnetic_order": "none", "vCPU_hours": 1.1, "longest_run": "Our DFT code, PBEsol single point (32 atoms, 108 k-points, spin-polarised, light settings): 2.1 min on 16 vCPUs (AMD EPYC)"}, {"method": "PBEsol", "program": "VASP 6.6.1", "values": {"volume": 23.56, "a": 8.446, "c": 6.103}, "minus_measured": {"volume": -0.33, "a": -0.021, "c": -0.055}, "volume_above_measured_percent": -1.4, "magnetic_order": "none"}, {"method": "revPBE", "program": "our DFT code", "values": {"volume": 25.16, "a": 8.623, "c": 6.252}, "minus_measured": {"volume": 1.27, "a": 0.156, "c": 0.094}, "volume_above_measured_percent": 5.3, "magnetic_order": "none", "vCPU_hours": 0.53, "longest_run": "Our DFT code, revPBE single point (16 atoms, 96 k-points, spin-polarised, light settings): 40 s on 4 vCPUs (AMD EPYC)"}, {"method": "RPBE", "program": "our DFT code", "values": {"volume": 25.37, "a": 8.647, "c": 6.27}, "minus_measured": {"volume": 1.48, "a": 0.18, "c": 0.112}, "volume_above_measured_percent": 6.2, "magnetic_order": "none", "vCPU_hours": 0.54, "longest_run": "Our DFT code, RPBE single point (16 atoms, 288 k-points): 43 s on 4 vCPUs (Intel Xeon)"}], "GGAs with dispersion forces": [{"method": "BEEF-vdW", "program": "VASP 6.6.1", "values": {"volume": 24.83, "a": 8.6, "c": 6.202}, "minus_measured": {"volume": 0.94, "a": 0.133, "c": 0.044}, "volume_above_measured_percent": 3.9, "magnetic_order": "none"}, {"method": "optB86b-vdW", "program": "VASP 6.6.1", "values": {"volume": 23.87, "a": 8.484, "c": 6.128}, "minus_measured": {"volume": -0.02, "a": 0.017, "c": -0.03}, "volume_above_measured_percent": -0.1, "magnetic_order": "none"}, {"method": "optB88-vdW", "program": "VASP 6.6.1", "values": {"volume": 24.19, "a": 8.515, "c": 6.164}, "minus_measured": {"volume": 0.3, "a": 0.048, "c": 0.006}, "volume_above_measured_percent": 1.2, "magnetic_order": "none"}, {"method": "PBE+D3", "program": "our DFT code", "values": {"volume": 23.54, "a": 8.455, "c": 6.085}, "minus_measured": {"volume": -0.35, "a": -0.012, "c": -0.073}, "volume_above_measured_percent": -1.5, "magnetic_order": "none", "vCPU_hours": 0.64, "longest_run": "Our DFT code, PBE+D3 single point (32 atoms, 108 k-points, spin-polarised, light settings): 38 s on 16 vCPUs (AMD EPYC)"}, {"method": "rev-vdW-DF2", "program": "VASP 6.6.1", "values": {"volume": 23.96, "a": 8.494, "c": 6.135}, "minus_measured": {"volume": 0.07, "a": 0.027, "c": -0.023}, "volume_above_measured_percent": 0.3, "magnetic_order": "none"}, {"method": "revPBE+D3", "program": "our DFT code", "values": {"volume": 23.21, "a": 8.423, "c": 6.044}, "minus_measured": {"volume": -0.68, "a": -0.044, "c": -0.114}, "volume_above_measured_percent": -2.9, "magnetic_order": "none", "vCPU_hours": 0.88, "longest_run": "Our DFT code, revPBE+D3 single point (32 atoms, 75 k-points, spin-polarised, light settings): 87 s on 16 vCPUs (AMD EPYC)"}, {"method": "rVV10", "program": "VASP 6.6.1", "values": {"volume": 24.77, "a": 8.592, "c": 6.199}, "minus_measured": {"volume": 0.88, "a": 0.125, "c": 0.041}, "volume_above_measured_percent": 3.7, "magnetic_order": "none"}, {"method": "vdW-DF-cx", "program": "VASP 6.6.1", "values": {"volume": 23.62, "a": 8.456, "c": 6.104}, "minus_measured": {"volume": -0.27, "a": -0.011, "c": -0.054}, "volume_above_measured_percent": -1.1, "magnetic_order": "none"}, {"method": "vdW-DF2", "program": "VASP 6.6.1", "values": {"volume": 26.02, "a": 8.721, "c": 6.321}, "minus_measured": {"volume": 2.13, "a": 0.254, "c": 0.163}, "volume_above_measured_percent": 8.9, "magnetic_order": "none"}, {"method": "vdW-DF3-opt2", "program": "VASP 6.6.1", "values": {"volume": 23.85, "a": 8.48, "c": 6.127}, "minus_measured": {"volume": -0.04, "a": 0.013, "c": -0.031}, "volume_above_measured_percent": -0.2, "magnetic_order": "none"}], "meta-GGAs": [{"method": "LAK", "program": "VASP 6.6.1", "values": {"volume": 25.19, "a": 8.62, "c": 6.263}, "minus_measured": {"volume": 1.3, "a": 0.153, "c": 0.105}, "volume_above_measured_percent": 5.4, "magnetic_order": "none"}, {"method": "MS2", "program": "VASP 6.6.1", "values": {"volume": 23.91, "a": 8.485, "c": 6.137}, "minus_measured": {"volume": 0.02, "a": 0.018, "c": -0.021}, "volume_above_measured_percent": 0.1, "magnetic_order": "none"}, {"method": "revTPSS", "program": "VASP 6.6.1", "values": {"volume": 23.87, "a": 8.487, "c": 6.122}, "minus_measured": {"volume": -0.02, "a": 0.02, "c": -0.036}, "volume_above_measured_percent": -0.1, "magnetic_order": "none"}, {"method": "r²SCAN", "program": "our DFT code", "values": {"volume": 24.25, "a": 8.509, "c": 6.188}, "minus_measured": {"volume": 0.36, "a": 0.042, "c": 0.03}, "volume_above_measured_percent": 1.5, "magnetic_order": "ferromagnetic, undecided", "vCPU_hours": 1.5, "H100_GPU_hours": 0.0011, "longest_run": "Our DFT code, r²SCAN single point (16 atoms, 96 k-points, spin-polarised, light settings): 2.0 min on 4 vCPUs (Intel Xeon 6975P-C)"}, {"method": "r²SCAN", "program": "VASP 6.6.1", "values": {"volume": 24.26, "a": 8.509, "c": 6.19}, "minus_measured": {"volume": 0.37, "a": 0.042, "c": 0.032}, "volume_above_measured_percent": 1.5, "magnetic_order": "ferromagnetic, undecided"}, {"method": "r²SCAN+D3", "program": "our DFT code", "values": {"volume": 23.78, "a": 8.462, "c": 6.136}, "minus_measured": {"volume": -0.11, "a": -0.005, "c": -0.022}, "volume_above_measured_percent": -0.5, "magnetic_order": "ferromagnetic, undecided", "vCPU_hours": 1.5, "longest_run": "Our DFT code, r²SCAN+D3 single point with band energies (16 atoms, 288 k-points, bands at 78 k-points, spin-polarised): 87 s on 16 vCPUs (Intel Xeon)"}, {"method": "r²SCAN+D4", "program": "our DFT code", "values": {"volume": 24.02, "a": 8.485, "c": 6.162}, "minus_measured": {"volume": 0.13, "a": 0.018, "c": 0.004}, "volume_above_measured_percent": 0.5, "magnetic_order": "ferromagnetic, undecided", "vCPU_hours": 2.2, "longest_run": "Our DFT code, r²SCAN+D4 single point (32 atoms, 108 k-points, spin-polarised, light settings): 3.0 min on 16 vCPUs (AMD EPYC)"}, {"method": "r²SCAN+rVV10", "program": "our DFT code", "values": {"volume": 23.96, "a": 8.48, "c": 6.155}, "minus_measured": {"volume": 0.07, "a": 0.013, "c": -0.003}, "volume_above_measured_percent": 0.3, "magnetic_order": "none, undecided", "vCPU_hours": 4.7, "longest_run": "Our DFT code, r²SCAN+rVV10 single point (32 atoms, 108 k-points, spin-polarised, light settings): 12 min on 16 vCPUs (Intel Xeon)"}, {"method": "SCAN", "program": "VASP 6.6.1", "values": {"volume": 23.93, "a": 8.464, "c": 6.17}, "minus_measured": {"volume": 0.04, "a": -0.003, "c": 0.012}, "volume_above_measured_percent": 0.1, "magnetic_order": "none"}], "hybrid functionals": [{"method": "B3LYP", "program": "our DFT code", "values": {"volume": 24.86, "a": 8.56, "c": 6.269}, "minus_measured": {"volume": 0.97, "a": 0.093, "c": 0.111}, "volume_above_measured_percent": 4.0, "magnetic_order": "none", "vCPU_hours": 5.7, "longest_run": "Our DFT code, B3LYP relaxation (16 atoms, 36 k-points, 4 steps): 4.8 min on 16 vCPUs (AMD EPYC)"}, {"method": "HSE06", "program": "our DFT code", "values": {"volume": 24.15, "a": 8.495, "c": 6.182}, "minus_measured": {"volume": 0.26, "a": 0.028, "c": 0.024}, "volume_above_measured_percent": 1.1, "magnetic_order": "none", "vCPU_hours": 8.3, "longest_run": "Our DFT code, HSE06 single point (16 atoms, 36 k-points, spin-polarised): 9.5 min on 16 vCPUs (Intel Xeon)"}, {"method": "HSE06", "program": "VASP 6.6.1", "values": {"volume": 24.16, "a": 8.492, "c": 6.188}, "minus_measured": {"volume": 0.27, "a": 0.025, "c": 0.03}, "volume_above_measured_percent": 1.1, "magnetic_order": "ferromagnetic, undecided"}, {"method": "HSE06+D3", "program": "our DFT code", "values": {"volume": 22.76, "a": 8.35, "c": 6.03}, "minus_measured": {"volume": -1.13, "a": -0.117, "c": -0.128}, "volume_above_measured_percent": -4.8, "magnetic_order": "none", "vCPU_hours": 9.0, "longest_run": "Our DFT code, r²SCAN+rVV10 single point (32 atoms, 108 k-points, spin-polarised, light settings): 12 min on 16 vCPUs (Intel Xeon)"}, {"method": "HSEsol", "program": "our DFT code", "values": {"volume": 23.47, "a": 8.418, "c": 6.118}, "minus_measured": {"volume": -0.42, "a": -0.049, "c": -0.04}, "volume_above_measured_percent": -1.8, "magnetic_order": "none", "vCPU_hours": 4.5, "longest_run": "Our DFT code, HSEsol single point (16 atoms, 36 k-points, spin-polarised): 3.8 min on 16 vCPUs (AMD EPYC)"}, {"method": "PBE0", "program": "our DFT code", "values": {"volume": 24.09, "a": 8.487, "c": 6.178}, "minus_measured": {"volume": 0.2, "a": 0.02, "c": 0.02}, "volume_above_measured_percent": 0.8, "magnetic_order": "none", "vCPU_hours": 6.4, "longest_run": "Our DFT code, PBE0 relaxation (16 atoms, 36 k-points, 4 steps): 8.6 min on 16 vCPUs (Intel Xeon)"}, {"method": "r²SCAN0", "program": "our DFT code", "values": {"volume": 23.98, "a": 8.465, "c": 6.182}, "minus_measured": {"volume": 0.09, "a": -0.002, "c": 0.024}, "volume_above_measured_percent": 0.3, "magnetic_order": "none", "vCPU_hours": 5.9, "longest_run": "Our DFT code, r²SCAN0 single point, with its SCF unconverged (16 atoms, 36 k-points, spin-polarised): 6.0 min on 16 vCPUs (Intel Xeon)"}, {"method": "r²SCANh", "program": "our DFT code", "values": {"volume": 24.13, "a": 8.488, "c": 6.188}, "minus_measured": {"volume": 0.24, "a": 0.021, "c": 0.03}, "volume_above_measured_percent": 1.0, "magnetic_order": "none", "vCPU_hours": 3.9, "longest_run": "Our DFT code, r²SCANh single point (16 atoms, 36 k-points, spin-polarised): 4.2 min on 16 vCPUs (AMD EPYC)"}]}, "without_a_value": [{"methods": ["r²SCAN in ABINIT"], "why": "It gave no result. Our own script stopped ABINIT's run of band energies, because its log had been silent for 30 minutes. But ABINIT logs only the first k-point of such a run, so it was probably still working. That is listed as an error, though the stop was ours."}, {"methods": ["r²SCAN-L in VASP"], "why": "Our set-up doesn't run it."}, {"methods": ["OFR2 in VASP"], "why": "Our set-up doesn't run it."}]}